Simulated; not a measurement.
{"formula": "OsB2", "space_group": "Pmmn", "property": "cell", "units": {"volume": "Å³ per atom", "a": "Å", "b": "Å", "c": "Å"}, "notes": ["The measured volume is a single paper's, mostly at room temperature, and other papers' can differ from it by 1 or 2%.", "A calculated cell leaves out zero-point and thermal expansion, unless its method names them.", "The starting structure is a measured one from the Crystallography Open Database, with 6 atoms in the primitive cell.", "A method without structure_from relaxed the crystal itself. Its time sums all of its runs on this crystal, with any search of magnetic orders. A method with structure_from starts from that ground state, whose runs its time leaves out, and so does one with relaxed_again_from, which then relaxes the crystal by its own method. Runs on elements and free atoms, which many crystals share, are mostly left out too. Machines differ, so like runs' times can differ severalfold. K-points are counted before symmetry."], "measured": [{"quantity": "volume", "value": 9.14, "conditions": "at an unlisted temperature", "source": "Acta Chemica Scandinavica, 1963; COD 1510804"}, {"quantity": "a", "value": 2.872, "conditions": "at an unlisted temperature", "source": "Acta Chemica Scandinavica, 1963; COD 1510804"}, {"quantity": "b", "value": 4.684, "conditions": "at an unlisted temperature", "source": "Acta Chemica Scandinavica, 1963; COD 1510804"}, {"quantity": "c", "value": 4.076, "conditions": "at an unlisted temperature", "source": "Acta Chemica Scandinavica, 1963; COD 1510804"}], "calculated": {"the local density approximation": [{"method": "LDA", "program": "our DFT code", "values": {"volume": 8.9, "a": 2.845, "b": 4.641, "c": 4.042}, "minus_measured": {"volume": -0.24, "a": -0.027, "b": -0.043, "c": -0.034}, "volume_above_measured_percent": -2.7, "vCPU_hours": 0.039, "longest_run": "Our DFT code, LDA relaxation (6 atoms, 700 k-points, 7 steps): 8 s on 4 vCPUs (AMD EPYC)"}], "GGAs": [{"method": "AM05", "program": "VASP 6.6.1", "values": {"volume": 9.0, "a": 2.855, "b": 4.661, "c": 4.058}, "minus_measured": {"volume": -0.14, "a": -0.017, "b": -0.023, "c": -0.018}, "volume_above_measured_percent": -1.5}, {"method": "BLYP", "program": "our DFT code", "values": {"volume": 9.58, "a": 2.931, "b": 4.745, "c": 4.132}, "minus_measured": {"volume": 0.44, "a": 0.059, "b": 0.061, "c": 0.056}, "volume_above_measured_percent": 4.8, "vCPU_hours": 0.046, "longest_run": "Our DFT code, BLYP relaxation (6 atoms, 672 k-points, 7 steps): 11 s on 4 vCPUs (AMD EPYC)"}, {"method": "PBE", "program": "our DFT code", "values": {"volume": 9.24, "a": 2.885, "b": 4.695, "c": 4.09}, "minus_measured": {"volume": 0.1, "a": 0.013, "b": 0.011, "c": 0.014}, "volume_above_measured_percent": 1.1, "vCPU_hours": 0.058, "longest_run": "Our DFT code, PBE relaxation (6 atoms, 672 k-points, 6 steps): 7 s on 4 vCPUs (AMD EPYC)"}, {"method": "PBEsol", "program": "our DFT code", "values": {"volume": 9.05, "a": 2.862, "b": 4.667, "c": 4.064}, "minus_measured": {"volume": -0.09, "a": -0.01, "b": -0.017, "c": -0.012}, "volume_above_measured_percent": -1.0, "vCPU_hours": 0.07, "longest_run": "Our DFT code, PBEsol relaxation (6 atoms, 672 k-points, 7 steps): 9 s on 4 vCPUs (AMD EPYC)"}, {"method": "revPBE", "program": "our DFT code", "values": {"volume": 9.33, "a": 2.896, "b": 4.711, "c": 4.102}, "minus_measured": {"volume": 0.19, "a": 0.024, "b": 0.027, "c": 0.026}, "volume_above_measured_percent": 2.1, "vCPU_hours": 0.06, "longest_run": "Our DFT code, revPBE relaxation (6 atoms, 672 k-points, 6 steps): 8 s on 4 vCPUs (AMD EPYC)"}, {"method": "RPBE", "program": "our DFT code", "values": {"volume": 9.36, "a": 2.899, "b": 4.716, "c": 4.105}, "minus_measured": {"volume": 0.22, "a": 0.027, "b": 0.032, "c": 0.029}, "volume_above_measured_percent": 2.4, "vCPU_hours": 0.069, "longest_run": "Our DFT code, RPBE relaxation (6 atoms, 672 k-points, 6 steps): 8 s on 4 vCPUs (AMD EPYC)"}, {"method": "PBEsol, at 300 K with vibrations, on the crystal relaxed again in that", "program": "Our DFT code; the learned potential PET-OMAD; the learned potential PET-MAD; the learned potential PET-OMat", "relaxed_again_from": "r²SCAN", "calculation": "quasi-harmonic phonons", "notes": ["Learned potentials only chose its wavevectors and screened its stability."], "values": {"volume": 9.13}, "details": {"volume": "and 9.05 without them"}, "minus_measured": {"volume": -0.01}, "vCPU_hours": 1.3, "longest_run": "Our DFT code, PBEsol single point (24 atoms, 128 k-points): 18 s on 16 vCPUs (AMD EPYC)"}], "GGAs with dispersion forces": [{"method": "BEEF-vdW", "program": "VASP 6.6.1", "values": {"volume": 9.26, "a": 2.887, "b": 4.697, "c": 4.098}, "minus_measured": {"volume": 0.12, "a": 0.015, "b": 0.013, "c": 0.022}, "volume_above_measured_percent": 1.3}, {"method": "optB86b-vdW", "program": "VASP 6.6.1", "values": {"volume": 9.21, "a": 2.879, "b": 4.692, "c": 4.089}, "minus_measured": {"volume": 0.07, "a": 0.007, "b": 0.008, "c": 0.013}, "volume_above_measured_percent": 0.7}, {"method": "optB88-vdW", "program": "VASP 6.6.1", "values": {"volume": 9.32, "a": 2.894, "b": 4.708, "c": 4.102}, "minus_measured": {"volume": 0.18, "a": 0.022, "b": 0.024, "c": 0.026}, "volume_above_measured_percent": 1.9}, {"method": "PBE+D3", "program": "our DFT code", "values": {"volume": 9.04, "a": 2.861, "b": 4.662, "c": 4.069}, "minus_measured": {"volume": -0.1, "a": -0.011, "b": -0.022, "c": -0.007}, "volume_above_measured_percent": -1.0, "vCPU_hours": 0.073, "longest_run": "Our DFT code, PBE+D3 relaxation (6 atoms, 672 k-points, 7 steps): 9 s on 4 vCPUs (AMD EPYC)"}, {"method": "rev-vdW-DF2", "program": "VASP 6.6.1", "values": {"volume": 9.2, "a": 2.878, "b": 4.691, "c": 4.087}, "minus_measured": {"volume": 0.06, "a": 0.006, "b": 0.007, "c": 0.011}, "volume_above_measured_percent": 0.6}, {"method": "revPBE+D3", "program": "our DFT code", "values": {"volume": 8.96, "a": 2.849, "b": 4.646, "c": 4.06}, "minus_measured": {"volume": -0.18, "a": -0.023, "b": -0.038, "c": -0.016}, "volume_above_measured_percent": -2.0, "vCPU_hours": 0.073, "longest_run": "Our DFT code, revPBE+D3 relaxation (6 atoms, 672 k-points, 7 steps): 8 s on 4 vCPUs (AMD EPYC)"}, {"method": "rVV10", "program": "VASP 6.6.1", "values": {"volume": 9.4, "a": 2.905, "b": 4.719, "c": 4.115}, "minus_measured": {"volume": 0.26, "a": 0.033, "b": 0.035, "c": 0.039}, "volume_above_measured_percent": 2.9}, {"method": "vdW-DF-cx", "program": "VASP 6.6.1", "values": {"volume": 9.16, "a": 2.871, "b": 4.689, "c": 4.081}, "minus_measured": {"volume": 0.02, "a": -0.001, "b": 0.005, "c": 0.005}, "volume_above_measured_percent": 0.2}, {"method": "vdW-DF2", "program": "VASP 6.6.1", "values": {"volume": 9.72, "a": 2.944, "b": 4.763, "c": 4.158}, "minus_measured": {"volume": 0.58, "a": 0.072, "b": 0.079, "c": 0.082}, "volume_above_measured_percent": 6.3}, {"method": "vdW-DF3-opt2", "program": "VASP 6.6.1", "values": {"volume": 9.17, "a": 2.875, "b": 4.687, "c": 4.085}, "minus_measured": {"volume": 0.03, "a": 0.003, "b": 0.003, "c": 0.009}, "volume_above_measured_percent": 0.4}], "meta-GGAs": [{"method": "LAK", "program": "VASP 6.6.1", "values": {"volume": 9.26, "a": 2.888, "b": 4.694, "c": 4.098}, "minus_measured": {"volume": 0.12, "a": 0.016, "b": 0.01, "c": 0.022}, "volume_above_measured_percent": 1.3}, {"method": "MS2", "program": "VASP 6.6.1", "values": {"volume": 9.01, "a": 2.85, "b": 4.649, "c": 4.08}, "minus_measured": {"volume": -0.13, "a": -0.022, "b": -0.035, "c": 0.004}, "volume_above_measured_percent": -1.4}, {"method": "revTPSS", "program": "VASP 6.6.1", "values": {"volume": 9.03, "a": 2.853, "b": 4.662, "c": 4.072}, "minus_measured": {"volume": -0.11, "a": -0.019, "b": -0.022, "c": -0.004}, "volume_above_measured_percent": -1.2}, {"method": "r²SCAN", "program": "our DFT code", "values": {"volume": 9.15, "a": 2.876, "b": 4.683, "c": 4.075}, "minus_measured": {"volume": 0.01, "a": 0.004, "b": -0.001, "c": -0.001}, "volume_above_measured_percent": 0.1, "vCPU_hours": 0.1, "longest_run": "Our DFT code, r²SCAN relaxation (6 atoms, 672 k-points, 7 steps): 12 s on 4 vCPUs (AMD EPYC)"}, {"method": "r²SCAN", "program": "VASP 6.6.1", "values": {"volume": 9.15, "a": 2.877, "b": 4.684, "c": 4.076}, "minus_measured": {"volume": 0.01, "a": 0.005, "b": 0.0, "c": 0.0}, "volume_above_measured_percent": 0.2}, {"method": "r²SCAN+D3", "program": "our DFT code", "values": {"volume": 9.06, "a": 2.865, "b": 4.668, "c": 4.065}, "minus_measured": {"volume": -0.08, "a": -0.007, "b": -0.016, "c": -0.011}, "volume_above_measured_percent": -0.9, "vCPU_hours": 0.062, "longest_run": "Our DFT code, r²SCAN+D3 single point with band energies (6 atoms, 756 k-points, bands at 584 k-points): 8 s on 4 vCPUs (AMD EPYC)"}, {"method": "r²SCAN+D4", "program": "our DFT code", "values": {"volume": 9.09, "a": 2.869, "b": 4.672, "c": 4.067}, "minus_measured": {"volume": -0.05, "a": -0.003, "b": -0.012, "c": -0.009}, "volume_above_measured_percent": -0.6, "vCPU_hours": 0.079, "longest_run": "Our DFT code, r²SCAN+D4 single point with band energies (6 atoms, 756 k-points, bands at 584 k-points): 9 s on 4 vCPUs (AMD EPYC)"}, {"method": "r²SCAN+rVV10", "program": "our DFT code", "values": {"volume": 9.1, "a": 2.87, "b": 4.676, "c": 4.071}, "minus_measured": {"volume": -0.04, "a": -0.002, "b": -0.008, "c": -0.005}, "volume_above_measured_percent": -0.4, "vCPU_hours": 0.13, "longest_run": "Our DFT code, r²SCAN+rVV10 relaxation (6 atoms, 672 k-points, 6 steps): 8 s on 16 vCPUs (Intel Xeon)"}, {"method": "SCAN", "program": "VASP 6.6.1", "values": {"volume": 9.03, "a": 2.863, "b": 4.66, "c": 4.062}, "minus_measured": {"volume": -0.11, "a": -0.009, "b": -0.024, "c": -0.014}, "volume_above_measured_percent": -1.2}, {"method": "r²SCAN, at 300 K with vibrations", "program": "Our DFT code; the learned potential PET-OMAD; the learned potential PET-MAD; the learned potential PET-OMat", "structure_from": "r²SCAN", "calculation": "quasi-harmonic phonons", "notes": ["Learned potentials only chose its wavevectors and screened its stability."], "values": {"volume": 9.24}, "details": {"volume": "and 9.15 without them"}, "minus_measured": {"volume": 0.1}, "vCPU_hours": 1.6, "longest_run": "Our DFT code, r²SCAN single point (24 atoms, 120 k-points): 20 s on 16 vCPUs (AMD EPYC)"}], "hybrid functionals": [{"method": "B3LYP", "program": "our DFT code", "values": {"volume": 9.32, "a": 2.893, "b": 4.707, "c": 4.106}, "minus_measured": {"volume": 0.18, "a": 0.021, "b": 0.023, "c": 0.03}, "volume_above_measured_percent": 2.0, "vCPU_hours": 0.85, "longest_run": "Our DFT code, B3LYP relaxation (6 atoms, 250 k-points, 7 steps): 69 s on 16 vCPUs (AMD EPYC)"}, {"method": "HSE06", "program": "our DFT code", "values": {"volume": 9.03, "a": 2.855, "b": 4.667, "c": 4.069}, "minus_measured": {"volume": -0.11, "a": -0.017, "b": -0.017, "c": -0.007}, "volume_above_measured_percent": -1.1, "vCPU_hours": 0.95, "longest_run": "Our DFT code, HSE06 relaxation (6 atoms, 250 k-points, 5 steps): 90 s on 16 vCPUs (Intel Xeon)"}, {"method": "HSE06+D3", "program": "our DFT code", "values": {"volume": 8.82, "a": 2.827, "b": 4.629, "c": 4.043}, "minus_measured": {"volume": -0.32, "a": -0.045, "b": -0.055, "c": -0.033}, "volume_above_measured_percent": -3.5, "vCPU_hours": 1.4, "longest_run": "Our DFT code, HSE06+D3 relaxation (6 atoms, 250 k-points, 7 steps): 3.6 min on 16 vCPUs (AMD EPYC)"}, {"method": "HSEsol", "program": "our DFT code", "values": {"volume": 8.93, "a": 2.841, "b": 4.651, "c": 4.052}, "minus_measured": {"volume": -0.21, "a": -0.031, "b": -0.033, "c": -0.024}, "volume_above_measured_percent": -2.3, "vCPU_hours": 0.84, "longest_run": "Our DFT code, HSEsol relaxation (6 atoms, 250 k-points, 6 steps): 59 s on 16 vCPUs (AMD EPYC)"}, {"method": "PBE0", "program": "our DFT code", "values": {"volume": 9.04, "a": 2.853, "b": 4.668, "c": 4.071}, "minus_measured": {"volume": -0.1, "a": -0.019, "b": -0.016, "c": -0.005}, "volume_above_measured_percent": -1.1, "vCPU_hours": 2.0, "longest_run": "Our DFT code, PBE0 single point (6 atoms, 250 k-points, spin-polarised): 3.4 min on 16 vCPUs (AMD EPYC)"}, {"method": "r²SCAN0", "program": "our DFT code", "values": {"volume": 8.99, "a": 2.849, "b": 4.662, "c": 4.062}, "minus_measured": {"volume": -0.15, "a": -0.023, "b": -0.022, "c": -0.014}, "volume_above_measured_percent": -1.6, "vCPU_hours": 1.7, "longest_run": "Our DFT code, r²SCAN0 relaxation (6 atoms, 250 k-points, 6 steps): 3.6 min on 16 vCPUs (AMD EPYC)"}, {"method": "r²SCANh", "program": "our DFT code", "values": {"volume": 9.08, "a": 2.864, "b": 4.674, "c": 4.071}, "minus_measured": {"volume": -0.06, "a": -0.008, "b": -0.01, "c": -0.005}, "volume_above_measured_percent": -0.6, "vCPU_hours": 0.69, "longest_run": "Our DFT code, r²SCANh relaxation (6 atoms, 250 k-points, 5 steps): 52 s on 16 vCPUs (AMD EPYC)"}]}, "without_a_value": [{"methods": ["OFR2 in VASP"], "why": "Our set-up doesn't run it."}, {"methods": ["AFQMC on the volume, on r²SCAN in our DFT code"], "why": "Our set-up doesn't run it: As it's set up here, AFQMC walks closed shells at one k-point, so it takes only an insulator without moments, and this crystal isn't one."}]}